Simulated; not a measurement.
{"formula": "NdPO4", "space_group": "P2_1/c", "property": "cell", "units": {"volume": "Å³ per atom", "a": "Å", "b": "Å", "c": "Å", "β": "degrees"}, "notes": ["The measured volume is a single paper's, mostly at room temperature, and other papers' can differ from it by 1 or 2%.", "A calculated cell leaves out zero-point and thermal expansion, unless its method names them.", "The starting structure is a measured one from the Crystallography Open Database, with 24 atoms in the primitive cell.", "Our PAW files hold the 4f electrons of Nd in the core, as those of a trivalent ion, so its 4f moments and levels are left out unless a method treats that shell by name.", "The measured cell has been carried to the calculated one's setting, which needn't be its paper's.", "A method without structure_from relaxed the crystal itself. Its time sums all of its runs on this crystal, with any search of magnetic orders. A method with structure_from starts from that ground state, whose runs its time leaves out, and so does one with relaxed_again_from, which then relaxes the crystal by its own method. Runs on elements and free atoms, which many crystals share, are mostly left out too. Machines differ, so like runs' times can differ severalfold. K-points are counted before symmetry."], "measured": [{"quantity": "volume", "value": 12.14, "conditions": "at an unlisted temperature", "source": "Ni et al., American Mineralogist 80, 21, 1995; COD 9001650"}, {"quantity": "a", "value": 6.405, "conditions": "at an unlisted temperature", "source": "Ni et al., American Mineralogist 80, 21, 1995; COD 9001650"}, {"quantity": "b", "value": 6.95, "conditions": "at an unlisted temperature", "source": "Ni et al., American Mineralogist 80, 21, 1995; COD 9001650"}, {"quantity": "c", "value": 8.123, "conditions": "at an unlisted temperature", "source": "Ni et al., American Mineralogist 80, 21, 1995; COD 9001650"}, {"quantity": "β", "value": 126.33, "conditions": "at an unlisted temperature", "source": "Ni et al., American Mineralogist 80, 21, 1995; COD 9001650"}], "calculated": {"the local density approximation": [{"method": "LDA", "program": "our DFT code", "values": {"volume": 11.75, "a": 6.322, "b": 6.887, "c": 8.036, "β": 126.27}, "minus_measured": {"volume": -0.39, "a": -0.083, "b": -0.063, "c": -0.087, "β": -0.06}, "volume_above_measured_percent": -3.2, "vCPU_hours": 0.21, "longest_run": "Our DFT code, LDA single point (24 atoms, 144 k-points): 19 s on 4 vCPUs (AMD EPYC)"}], "GGAs": [{"method": "AM05", "program": "VASP 6.6.1", "values": {"volume": 12.22, "a": 6.381, "b": 6.979, "c": 8.121, "β": 125.8}, "minus_measured": {"volume": 0.08, "a": -0.024, "b": 0.029, "c": -0.002, "β": -0.53}, "volume_above_measured_percent": 0.7}, {"method": "BLYP", "program": "our DFT code", "values": {"volume": 13.03, "a": 6.536, "b": 7.115, "c": 8.283, "β": 125.71}, "minus_measured": {"volume": 0.89, "a": 0.131, "b": 0.165, "c": 0.16, "β": -0.62}, "volume_above_measured_percent": 7.4, "vCPU_hours": 0.24, "longest_run": "Our DFT code, BLYP single point (24 atoms, 126 k-points): 28 s on 4 vCPUs (AMD EPYC)"}, {"method": "PBE", "program": "our DFT code", "values": {"volume": 12.64, "a": 6.455, "b": 7.053, "c": 8.209, "β": 125.76}, "minus_measured": {"volume": 0.5, "a": 0.05, "b": 0.103, "c": 0.086, "β": -0.57}, "volume_above_measured_percent": 4.1, "vCPU_hours": 0.22, "longest_run": "Our DFT code, PBE single point (24 atoms, 126 k-points): 26 s on 4 vCPUs (AMD EPYC)"}, {"method": "PBEsol", "program": "our DFT code", "values": {"volume": 12.14, "a": 6.378, "b": 6.963, "c": 8.11, "β": 126.02}, "minus_measured": {"volume": 0.0, "a": -0.027, "b": 0.013, "c": -0.013, "β": -0.31}, "volume_above_measured_percent": 0.0, "vCPU_hours": 0.22, "longest_run": "Our DFT code, PBEsol single point (24 atoms, 36 k-points, spin-polarised): 24 s on 4 vCPUs (AMD EPYC)"}, {"method": "revPBE", "program": "our DFT code", "values": {"volume": 12.97, "a": 6.49, "b": 7.112, "c": 8.273, "β": 125.41}, "minus_measured": {"volume": 0.83, "a": 0.085, "b": 0.162, "c": 0.15, "β": -0.92}, "volume_above_measured_percent": 6.8, "vCPU_hours": 0.2, "longest_run": "Our DFT code, revPBE single point (24 atoms, 126 k-points): 30 s on 4 vCPUs (AMD EPYC)"}, {"method": "RPBE", "program": "our DFT code", "values": {"volume": 13.09, "a": 6.501, "b": 7.133, "c": 8.299, "β": 125.26}, "minus_measured": {"volume": 0.95, "a": 0.096, "b": 0.183, "c": 0.176, "β": -1.07}, "volume_above_measured_percent": 7.9, "vCPU_hours": 0.25, "longest_run": "Our DFT code, RPBE single point (24 atoms, 126 k-points): 27 s on 4 vCPUs (AMD EPYC)"}], "GGAs with dispersion forces": [{"method": "BEEF-vdW", "program": "VASP 6.6.1", "values": {"volume": 12.69, "a": 6.473, "b": 7.058, "c": 8.229, "β": 125.9}, "minus_measured": {"volume": 0.55, "a": 0.068, "b": 0.108, "c": 0.106, "β": -0.43}, "volume_above_measured_percent": 4.5}, {"method": "optB86b-vdW", "program": "VASP 6.6.1", "values": {"volume": 12.27, "a": 6.416, "b": 6.982, "c": 8.156, "β": 126.27}, "minus_measured": {"volume": 0.13, "a": 0.011, "b": 0.032, "c": 0.033, "β": -0.06}, "volume_above_measured_percent": 1.1}, {"method": "optB88-vdW", "program": "VASP 6.6.1", "values": {"volume": 12.39, "a": 6.444, "b": 6.999, "c": 8.179, "β": 126.32}, "minus_measured": {"volume": 0.25, "a": 0.039, "b": 0.049, "c": 0.056, "β": -0.01}, "volume_above_measured_percent": 2.0}, {"method": "PBE+D3", "program": "our DFT code", "values": {"volume": 12.34, "a": 6.422, "b": 6.995, "c": 8.162, "β": 126.14}, "minus_measured": {"volume": 0.2, "a": 0.017, "b": 0.045, "c": 0.039, "β": -0.19}, "volume_above_measured_percent": 1.6, "vCPU_hours": 0.19, "longest_run": "Our DFT code, PBE+D3 single point (24 atoms, 36 k-points, spin-polarised): 20 s on 4 vCPUs (AMD EPYC)"}, {"method": "rev-vdW-DF2", "program": "VASP 6.6.1", "values": {"volume": 12.3, "a": 6.421, "b": 6.986, "c": 8.159, "β": 126.25}, "minus_measured": {"volume": 0.16, "a": 0.016, "b": 0.036, "c": 0.036, "β": -0.08}, "volume_above_measured_percent": 1.3}, {"method": "revPBE+D3", "program": "our DFT code", "values": {"volume": 12.35, "a": 6.43, "b": 6.995, "c": 8.175, "β": 126.25}, "minus_measured": {"volume": 0.21, "a": 0.025, "b": 0.045, "c": 0.052, "β": -0.08}, "volume_above_measured_percent": 1.8, "vCPU_hours": 0.22, "longest_run": "Our DFT code, revPBE+D3 single point (24 atoms, 126 k-points): 26 s on 4 vCPUs (AMD EPYC)"}, {"method": "rVV10", "program": "VASP 6.6.1", "values": {"volume": 12.59, "a": 6.483, "b": 7.033, "c": 8.226, "β": 126.35}, "minus_measured": {"volume": 0.45, "a": 0.078, "b": 0.083, "c": 0.103, "β": 0.02}, "volume_above_measured_percent": 3.7}, {"method": "vdW-DF-cx", "program": "VASP 6.6.1", "values": {"volume": 12.16, "a": 6.392, "b": 6.963, "c": 8.133, "β": 126.26}, "minus_measured": {"volume": 0.02, "a": -0.013, "b": 0.013, "c": 0.01, "β": -0.07}, "volume_above_measured_percent": 0.2}, {"method": "vdW-DF2", "program": "VASP 6.6.1", "values": {"volume": 13.08, "a": 6.573, "b": 7.118, "c": 8.317, "β": 126.22}, "minus_measured": {"volume": 0.94, "a": 0.168, "b": 0.168, "c": 0.194, "β": -0.11}, "volume_above_measured_percent": 7.8}, {"method": "vdW-DF3-opt2", "program": "VASP 6.6.1", "values": {"volume": 12.23, "a": 6.411, "b": 6.974, "c": 8.146, "β": 126.3}, "minus_measured": {"volume": 0.09, "a": 0.006, "b": 0.024, "c": 0.023, "β": -0.03}, "volume_above_measured_percent": 0.8}], "meta-GGAs": [{"method": "LAK", "program": "VASP 6.6.1", "values": {"volume": 12.49, "a": 6.454, "b": 7.023, "c": 8.199, "β": 126.25}, "minus_measured": {"volume": 0.35, "a": 0.049, "b": 0.073, "c": 0.076, "β": -0.08}, "volume_above_measured_percent": 2.9}, {"method": "MS2", "program": "VASP 6.6.1", "values": {"volume": 12.14, "a": 6.367, "b": 6.965, "c": 8.113, "β": 125.9}, "minus_measured": {"volume": 0.0, "a": -0.038, "b": 0.015, "c": -0.01, "β": -0.43}, "volume_above_measured_percent": 0.1}, {"method": "revTPSS", "program": "VASP 6.6.1", "values": {"volume": 12.28, "a": 6.394, "b": 6.99, "c": 8.154, "β": 126.01}, "minus_measured": {"volume": 0.14, "a": -0.011, "b": 0.04, "c": 0.031, "β": -0.32}, "volume_above_measured_percent": 1.2}, {"method": "r²SCAN", "program": "our DFT code", "values": {"volume": 12.28, "a": 6.412, "b": 6.985, "c": 8.151, "β": 126.19}, "minus_measured": {"volume": 0.14, "a": 0.007, "b": 0.035, "c": 0.028, "β": -0.14}, "volume_above_measured_percent": 1.2, "vCPU_hours": 0.28, "longest_run": "Our DFT code, r²SCAN single point (24 atoms, 36 k-points, spin-polarised): 32 s on 4 vCPUs (AMD EPYC)"}, {"method": "r²SCAN", "program": "VASP 6.6.1", "values": {"volume": 12.26, "a": 6.405, "b": 6.981, "c": 8.149, "β": 126.15}, "minus_measured": {"volume": 0.12, "a": 0.0, "b": 0.031, "c": 0.026, "β": -0.18}, "volume_above_measured_percent": 1.0}, {"method": "r²SCAN+D3", "program": "our DFT code", "values": {"volume": 12.15, "a": 6.395, "b": 6.96, "c": 8.132, "β": 126.33}, "minus_measured": {"volume": 0.01, "a": -0.01, "b": 0.01, "c": 0.009, "β": 0.0}, "volume_above_measured_percent": 0.1, "vCPU_hours": 0.38, "longest_run": "Our DFT code, r²SCAN+D3 single point (24 atoms, 36 k-points, spin-polarised): 36 s on 4 vCPUs (AMD EPYC)"}, {"method": "r²SCAN+D4", "program": "our DFT code", "values": {"volume": 12.17, "a": 6.397, "b": 6.963, "c": 8.134, "β": 126.3}, "minus_measured": {"volume": 0.03, "a": -0.008, "b": 0.013, "c": 0.011, "β": -0.03}, "volume_above_measured_percent": 0.3, "vCPU_hours": 0.25, "longest_run": "Our DFT code, r²SCAN+D4 single point (24 atoms, 36 k-points, spin-polarised): 41 s on 4 vCPUs (AMD EPYC)"}, {"method": "r²SCAN+rVV10", "program": "our DFT code", "values": {"volume": 12.13, "a": 6.394, "b": 6.956, "c": 8.133, "β": 126.4}, "minus_measured": {"volume": -0.01, "a": -0.011, "b": 0.006, "c": 0.01, "β": 0.07}, "volume_above_measured_percent": -0.1, "vCPU_hours": 0.62, "longest_run": "Our DFT code, r²SCAN+rVV10 single point (24 atoms, 36 k-points, spin-polarised): 50 s on 16 vCPUs (AMD EPYC)"}, {"method": "SCAN", "program": "VASP 6.6.1", "values": {"volume": 12.17, "a": 6.393, "b": 6.966, "c": 8.131, "β": 126.24}, "minus_measured": {"volume": 0.03, "a": -0.012, "b": 0.016, "c": 0.008, "β": -0.09}, "volume_above_measured_percent": 0.2}], "hybrid functionals": [{"method": "B3LYP", "program": "our DFT code", "values": {"volume": 12.65, "a": 6.481, "b": 7.046, "c": 8.206, "β": 125.89}, "minus_measured": {"volume": 0.51, "a": 0.076, "b": 0.096, "c": 0.083, "β": -0.44}, "volume_above_measured_percent": 4.2, "vCPU_hours": 2.3, "longest_run": "Our DFT code, B3LYP relaxation (24 atoms, 12 k-points, 8 steps): 3.9 min on 16 vCPUs (AMD EPYC)"}, {"method": "HSE06", "program": "our DFT code", "values": {"volume": 12.31, "a": 6.408, "b": 6.99, "c": 8.14, "β": 125.89}, "minus_measured": {"volume": 0.17, "a": 0.003, "b": 0.04, "c": 0.017, "β": -0.44}, "volume_above_measured_percent": 1.4, "vCPU_hours": 2.4, "longest_run": "Our DFT code, HSE06 relaxation (24 atoms, 12 k-points, 6 steps): 5.2 min on 16 vCPUs (Intel Xeon)"}, {"method": "HSE06+D3", "program": "our DFT code", "values": {"volume": 11.98, "a": 6.365, "b": 6.927, "c": 8.085, "β": 126.25}, "minus_measured": {"volume": -0.16, "a": -0.04, "b": -0.023, "c": -0.038, "β": -0.08}, "volume_above_measured_percent": -1.3, "vCPU_hours": 2.9, "longest_run": "Our DFT code, HSE06+D3 relaxation (24 atoms, 12 k-points, 7 steps): 4.5 min on 16 vCPUs (AMD EPYC)"}, {"method": "HSEsol", "program": "our DFT code", "values": {"volume": 11.96, "a": 6.356, "b": 6.927, "c": 8.074, "β": 126.1}, "minus_measured": {"volume": -0.18, "a": -0.049, "b": -0.023, "c": -0.049, "β": -0.23}, "volume_above_measured_percent": -1.4, "vCPU_hours": 2.2, "longest_run": "Our DFT code, HSEsol relaxation (24 atoms, 12 k-points, 6 steps): 5.8 min on 16 vCPUs (AMD EPYC)"}, {"method": "PBE0", "program": "our DFT code", "values": {"volume": 12.29, "a": 6.408, "b": 6.987, "c": 8.139, "β": 125.93}, "minus_measured": {"volume": 0.15, "a": 0.003, "b": 0.037, "c": 0.016, "β": -0.4}, "volume_above_measured_percent": 1.3, "vCPU_hours": 1.5, "longest_run": "Our DFT code, PBE0 single point with band energies (24 atoms, 3×3×3 k-mesh, bands at 5 k-points): 2.4 min on 16 vCPUs (AMD EPYC)"}, {"method": "r²SCAN0", "program": "our DFT code", "values": {"volume": 12.11, "a": 6.387, "b": 6.952, "c": 8.114, "β": 126.23}, "minus_measured": {"volume": -0.03, "a": -0.018, "b": 0.002, "c": -0.009, "β": -0.1}, "volume_above_measured_percent": -0.2, "vCPU_hours": 2.6, "longest_run": "Our DFT code, r²SCAN0 single point with band energies (24 atoms, 3×3×3 k-mesh, bands at 5 k-points): 6.0 min on 16 vCPUs (Intel Xeon)"}, {"method": "r²SCANh", "program": "our DFT code", "values": {"volume": 12.21, "a": 6.403, "b": 6.971, "c": 8.138, "β": 126.22}, "minus_measured": {"volume": 0.07, "a": -0.002, "b": 0.021, "c": 0.015, "β": -0.11}, "volume_above_measured_percent": 0.6, "vCPU_hours": 2.2, "longest_run": "Our DFT code, r²SCANh single point with band energies (24 atoms, 3×3×3 k-mesh, bands at 5 k-points): 4.6 min on 16 vCPUs (Intel Xeon)"}]}, "without_a_value": [{"methods": ["OFR2 in VASP"], "why": "Our set-up doesn't run it."}]}